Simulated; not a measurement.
{"formula": "HfRu", "space_group": "Pm-3m", "property": "formation and cohesive energy", "units": {"formation energy": "eV per atom", "cohesive energy": "eV per atom"}, "notes": ["A measured enthalpy of formation is usually for about 298 K, and from the elements in their standard states. It includes zero-point motion and the heat that the compound and its elements take up from 0 K, which a calculated formation energy leaves out.", "The measured volume is a single paper's, mostly at room temperature, and other papers' can differ from it by 1 or 2%.", "The starting structure is a measured one from the Crystallography Open Database, with 2 atoms in the primitive cell.", "A method without structure_from relaxed the crystal itself. Its time sums all of its runs on this crystal, with any search of magnetic orders. A method with structure_from starts from that ground state, whose runs its time leaves out, and so does one with relaxed_again_from, which then relaxes the crystal by its own method. Runs on elements and free atoms, which many crystals share, are mostly left out too. Machines differ, so like runs' times can differ severalfold. K-points are counted before symmetry."], "notes_on_several_methods": [{"methods": ["r²SCAN in our DFT code", "r²SCAN in VASP 6.6.1", "r²SCAN+rVV10", "r²SCAN+rVV10, corrected for spin–orbit coupling", "r²SCAN, corrected for spin–orbit coupling"], "note": "In tests, the formation energies of hafnium's oxides and nitrides differed by up to 0.07 eV per atom between programs that used the same functional."}], "measured": [{"quantity": "enthalpy of formation", "value": -0.951, "conditions": "by calorimetry, taken here to be of the form with space group Pm-3m", "source": "quoted by Mahata, arXiv:2601.01326, 2026"}, {"quantity": "cohesive energy", "value": 7.49, "conditions": "as an enthalpy, which we made from the first enthalpy of formation above and the elements' measured enthalpies of atomisation at 298 K", "source": "for the elements, Li, A Compendium of Geochemistry, 2000, Table I-2, mostly from the NBS tables of 1982", "remark": "Vibrations, and the free atoms' spin–orbit coupling, usually put such a value below the cohesive energy that is calculated without them, most of all with light or with heavy elements."}], "calculated": {"learned potentials": [{"method": "MACE-MPA-0 (a learned potential that was trained on PBE), at its own relaxed structure and not DFT's", "program": "UPET 0.3.1; MACE 0.3.16; ASE 3.30", "values": {"formation energy": -0.812}, "minus_measured": {"formation energy": 0.139}, "vCPU_hours": 0.22, "longest_run": "The learned potentials MACE-MPA-0, PET-MAD, PET-OMat and PET-OMATPES, relaxation in each (24 atoms): 32 s on 4 vCPUs (Intel Xeon)", "time_is_shared_with": ["PET-MAD", "PET-OMATPES", "PET-OMat"]}, {"method": "PET-MAD (a learned potential that was trained on r²SCAN), at its own relaxed structure and not DFT's", "program": "UPET 0.3.1; MACE 0.3.16; ASE 3.30", "values": {"formation energy": -0.876}, "minus_measured": {"formation energy": 0.075}, "vCPU_hours": 0.22, "longest_run": "The learned potentials MACE-MPA-0, PET-MAD, PET-OMat and PET-OMATPES, relaxation in each (24 atoms): 32 s on 4 vCPUs (Intel Xeon)", "time_is_shared_with": ["PET-OMATPES", "PET-OMat", "MACE-MPA-0"]}, {"method": "PET-OMat (a learned potential that was trained on PBE), at its own relaxed structure and not DFT's", "program": "UPET 0.3.1; MACE 0.3.16; ASE 3.30", "values": {"formation energy": -0.791}, "minus_measured": {"formation energy": 0.16}, "vCPU_hours": 0.22, "longest_run": "The learned potentials MACE-MPA-0, PET-MAD, PET-OMat and PET-OMATPES, relaxation in each (24 atoms): 32 s on 4 vCPUs (Intel Xeon)", "time_is_shared_with": ["PET-MAD", "PET-OMATPES", "MACE-MPA-0"]}, {"method": "PET-OMATPES (a learned potential that was trained on r²SCAN), at its own relaxed structure and not DFT's", "program": "UPET 0.3.1; MACE 0.3.16; ASE 3.30", "values": {"formation energy": -0.909}, "minus_measured": {"formation energy": 0.042}, "vCPU_hours": 0.22, "longest_run": "The learned potentials MACE-MPA-0, PET-MAD, PET-OMat and PET-OMATPES, relaxation in each (24 atoms): 32 s on 4 vCPUs (Intel Xeon)", "time_is_shared_with": ["PET-MAD", "PET-OMat", "MACE-MPA-0"]}], "the local density approximation": [{"method": "LDA", "program": "our DFT code", "notes": ["Its PAW files were made for PBE, and in tests two programs' LDA formation energies typically differed by 0.01 eV per atom, and by 0.02 in oxides."], "values": {"formation energy": -0.766}, "minus_measured": {"formation energy": 0.185}, "volume_above_measured_percent": -4.7, "vCPU_hours": 0.037, "longest_run": "Our DFT code, LDA relaxation (2 atoms, 2,916 k-points, 4 steps): 7 s on 4 vCPUs (AMD EPYC)"}], "GGAs": [{"method": "AM05", "program": "VASP 6.6.1", "values": {"formation energy": -0.759}, "minus_measured": {"formation energy": 0.192}, "volume_above_measured_percent": -2.8}, {"method": "BLYP", "program": "our DFT code", "values": {"formation energy": -0.807}, "minus_measured": {"formation energy": 0.144}, "volume_above_measured_percent": 5.1, "vCPU_hours": 0.039, "longest_run": "Our DFT code, BLYP relaxation (2 atoms, 2,916 k-points, 5 steps): 7 s on 4 vCPUs (AMD EPYC)"}, {"method": "PBE", "program": "VASP 6.6.1", "values": {"formation energy": -0.779}, "minus_measured": {"formation energy": 0.172}, "volume_above_measured_percent": 1.2}, {"method": "PBE", "program": "our DFT code", "values": {"formation energy": -0.768}, "minus_measured": {"formation energy": 0.183}, "volume_above_measured_percent": 1.4, "vCPU_hours": 0.038, "longest_run": "Our DFT code, PBE relaxation (2 atoms, 6,912 k-points, 5 steps): 8 s on 4 vCPUs (AMD EPYC)"}, {"method": "PBEsol", "program": "our DFT code", "values": {"formation energy": -0.759}, "minus_measured": {"formation energy": 0.192}, "volume_above_measured_percent": -2.2, "vCPU_hours": 0.039, "longest_run": "Our DFT code, PBEsol relaxation (2 atoms, 6,912 k-points, 4 steps): 8 s on 4 vCPUs (Intel Xeon)"}, {"method": "PBEsol", "program": "VASP 6.6.1", "values": {"formation energy": -0.772}, "minus_measured": {"formation energy": 0.179}, "volume_above_measured_percent": -2.4}, {"method": "revPBE", "program": "our DFT code", "values": {"formation energy": -0.766}, "minus_measured": {"formation energy": 0.185}, "volume_above_measured_percent": 2.8, "vCPU_hours": 0.038, "longest_run": "Our DFT code, revPBE relaxation (2 atoms, 6,912 k-points, 5 steps): 8 s on 4 vCPUs (AMD EPYC)"}, {"method": "RPBE", "program": "our DFT code", "values": {"formation energy": -0.765}, "minus_measured": {"formation energy": 0.186}, "volume_above_measured_percent": 3.4, "vCPU_hours": 0.037, "longest_run": "Our DFT code, RPBE relaxation (2 atoms, 6,912 k-points, 5 steps): 8 s on 4 vCPUs (Intel Xeon)"}], "GGAs with dispersion forces": [{"method": "BEEF-vdW", "program": "VASP 6.6.1", "values": {"formation energy": -0.807}, "minus_measured": {"formation energy": 0.144}, "volume_above_measured_percent": 1.7}, {"method": "optB86b-vdW", "program": "VASP 6.6.1", "values": {"formation energy": -0.793}, "minus_measured": {"formation energy": 0.158}, "volume_above_measured_percent": -1.1}, {"method": "optB88-vdW", "program": "VASP 6.6.1", "values": {"formation energy": -0.811}, "minus_measured": {"formation energy": 0.14}, "volume_above_measured_percent": 0.4}, {"method": "PBE+D3", "program": "our DFT code", "values": {"formation energy": -0.776}, "minus_measured": {"formation energy": 0.175}, "volume_above_measured_percent": -1.3, "vCPU_hours": 0.038, "longest_run": "Our DFT code, PBE+D3 relaxation (2 atoms, 2,916 k-points, 5 steps): 8 s on 4 vCPUs (Intel Xeon)"}, {"method": "rev-vdW-DF2", "program": "VASP 6.6.1", "values": {"formation energy": -0.792}, "minus_measured": {"formation energy": 0.159}, "volume_above_measured_percent": -0.9}, {"method": "revPBE+D3", "program": "our DFT code", "values": {"formation energy": -0.774}, "minus_measured": {"formation energy": 0.177}, "volume_above_measured_percent": -2.2, "vCPU_hours": 0.039, "longest_run": "Our DFT code, revPBE+D3 relaxation (2 atoms, 2,916 k-points, 5 steps): 7 s on 4 vCPUs (AMD EPYC)"}, {"method": "rVV10", "program": "VASP 6.6.1", "values": {"formation energy": -0.786}, "minus_measured": {"formation energy": 0.165}, "volume_above_measured_percent": 3.1}, {"method": "vdW-DF-cx", "program": "VASP 6.6.1", "values": {"formation energy": -0.786}, "minus_measured": {"formation energy": 0.165}, "volume_above_measured_percent": -2.2}, {"method": "vdW-DF2", "program": "VASP 6.6.1", "values": {"formation energy": -0.814}, "minus_measured": {"formation energy": 0.137}, "volume_above_measured_percent": 7.4}, {"method": "vdW-DF3-opt2", "program": "VASP 6.6.1", "values": {"formation energy": -0.791}, "minus_measured": {"formation energy": 0.16}, "volume_above_measured_percent": -1.1}, {"method": "BEEF-vdW, with its ensemble's spread", "program": "VASP 6.6.1", "relaxed_again_from": "r²SCAN", "uncertainty_of_the_calculation": {"formation energy": 0.06}, "values": {"formation energy": -0.807}, "minus_measured": {"formation energy": 0.144}}], "meta-GGAs": [{"method": "LAK", "program": "VASP 6.6.1", "values": {"formation energy": -0.935}, "minus_measured": {"formation energy": 0.016}, "volume_above_measured_percent": 3.7}, {"method": "MS2", "program": "VASP 6.6.1", "values": {"formation energy": -0.843}, "minus_measured": {"formation energy": 0.108}, "volume_above_measured_percent": -2.2}, {"method": "OFR2", "program": "VASP 6.6.1", "notes": ["In our tests this functional took one or more elements, which it isn't run on, to energies that seem too low by over 0.1 eV per atom. A compound could do the same."], "values": {"formation energy": -0.795}, "minus_measured": {"formation energy": 0.156}, "volume_above_measured_percent": -1.8}, {"method": "revTPSS", "program": "VASP 6.6.1", "notes": ["In our tests this functional took one or more elements, which it isn't run on, to energies that seem too low by over 0.1 eV per atom. A compound could do the same."], "values": {"formation energy": -0.79}, "minus_measured": {"formation energy": 0.161}, "volume_above_measured_percent": -2.1}, {"method": "r²SCAN", "program": "our DFT code", "values": {"formation energy": -0.864, "cohesive energy": 7.19}, "minus_measured": {"formation energy": 0.087, "cohesive energy": -0.3}, "volume_above_measured_percent": -0.2, "vCPU_hours": 0.048, "longest_run": "Our DFT code, r²SCAN relaxation (2 atoms, 6,912 k-points, 4 steps): 8 s on 4 vCPUs (AMD EPYC)"}, {"method": "r²SCAN", "program": "VASP 6.6.1", "values": {"formation energy": -0.883, "cohesive energy": 7.24}, "minus_measured": {"formation energy": 0.068, "cohesive energy": -0.25}, "volume_above_measured_percent": -0.6}, {"method": "r²SCAN", "program": "ABINIT 10.8.3", "values": {"formation energy": -0.893}, "minus_measured": {"formation energy": 0.058}, "volume_above_measured_percent": -0.4}, {"method": "r²SCAN+D3", "program": "our DFT code", "values": {"formation energy": -0.869}, "minus_measured": {"formation energy": 0.082}, "volume_above_measured_percent": -1.4, "vCPU_hours": 0.046, "longest_run": "Our DFT code, r²SCAN+D3 relaxation (2 atoms, 6,912 k-points, 4 steps): 10 s on 4 vCPUs (Intel Xeon)"}, {"method": "r²SCAN+D4", "program": "our DFT code", "values": {"formation energy": -0.855}, "minus_measured": {"formation energy": 0.096}, "volume_above_measured_percent": -0.7, "vCPU_hours": 0.047, "longest_run": "Our DFT code, r²SCAN+D4 relaxation (2 atoms, 6,912 k-points, 4 steps): 10 s on 4 vCPUs (Intel Xeon)"}, {"method": "r²SCAN+rVV10", "program": "our DFT code", "values": {"formation energy": -0.866, "cohesive energy": 7.56}, "minus_measured": {"formation energy": 0.085, "cohesive energy": 0.07}, "volume_above_measured_percent": -1.2, "vCPU_hours": 0.053, "longest_run": "Our DFT code, r²SCAN+rVV10 relaxation (2 atoms, 6,912 k-points, 4 steps): 11 s on 4 vCPUs (Intel Xeon)"}, {"method": "r²SCAN-L", "program": "VASP 6.6.1", "notes": ["In our tests this functional took one or more elements, which it isn't run on, to energies that seem too low by over 0.1 eV per atom. A compound could do the same."], "values": {"formation energy": -0.811}, "minus_measured": {"formation energy": 0.14}, "volume_above_measured_percent": 0.9}, {"method": "SCAN", "program": "VASP 6.6.1", "values": {"formation energy": -0.928}, "minus_measured": {"formation energy": 0.023}, "volume_above_measured_percent": -2.2}, {"method": "r²SCAN+rVV10, corrected for spin–orbit coupling", "program": "our DFT code", "structure_from": "r²SCAN+rVV10", "spin_orbit_shift_from": {"formation energy": "r²SCAN+rVV10+SOC in our DFT code"}, "values": {"formation energy": -0.876}, "minus_measured": {"formation energy": 0.075}, "vCPU_hours": 0.016, "longest_run": "Our DFT code, r²SCAN+rVV10+SOC single point with density of states (2 atoms, 4,394 k-points): 14 s on 4 vCPUs (Intel Xeon)"}, {"method": "r²SCAN, corrected for spin–orbit coupling", "program": "our DFT code", "structure_from": "r²SCAN", "spin_orbit_shift_from": {"formation energy": "r²SCAN+SOC in our DFT code"}, "values": {"formation energy": -0.874}, "minus_measured": {"formation energy": 0.077}, "vCPU_hours": 0.013, "longest_run": "Our DFT code, r²SCAN+SOC single point with density of states (2 atoms, 4,394 k-points): 12 s on 4 vCPUs (AMD EPYC)"}], "hybrid functionals": [{"method": "B3LYP", "program": "our DFT code", "values": {"formation energy": -1.043}, "minus_measured": {"formation energy": -0.092}, "volume_above_measured_percent": 2.9, "vCPU_hours": 1.5, "longest_run": "Our DFT code, B3LYP relaxation (2 atoms, 1,372 k-points, 5 steps): 2.2 min on 16 vCPUs (AMD EPYC)"}, {"method": "HSE06", "program": "our DFT code", "values": {"formation energy": -1.016}, "minus_measured": {"formation energy": -0.065}, "volume_above_measured_percent": -0.3, "vCPU_hours": 1.2, "longest_run": "Our DFT code, HSE06 relaxation (2 atoms, 1,372 k-points, 4 steps): 96 s on 16 vCPUs (AMD EPYC)"}, {"method": "HSE06", "program": "VASP 6.6.1", "values": {"formation energy": -1.036}, "minus_measured": {"formation energy": -0.085}, "volume_above_measured_percent": -1.4}, {"method": "HSE06+D3", "program": "our DFT code", "values": {"formation energy": -1.044}, "minus_measured": {"formation energy": -0.093}, "volume_above_measured_percent": -3.9, "vCPU_hours": 1.4, "longest_run": "Our DFT code, HSE06+D3 relaxation (2 atoms, 1,372 k-points, 5 steps): 2.1 min on 16 vCPUs (AMD EPYC)"}, {"method": "HSEsol", "program": "our DFT code", "values": {"formation energy": -1.008}, "minus_measured": {"formation energy": -0.057}, "volume_above_measured_percent": -2.6, "vCPU_hours": 2.1, "longest_run": "Our DFT code, HSEsol relaxation (2 atoms, 1,372 k-points, 5 steps): 3.9 min on 16 vCPUs (Intel Xeon)"}, {"method": "PBE0", "program": "our DFT code", "values": {"formation energy": -1.055}, "minus_measured": {"formation energy": -0.104}, "volume_above_measured_percent": -0.2, "vCPU_hours": 1.9, "longest_run": "Our DFT code, PBE0 single point (2 atoms, 1,372 k-points, spin-polarised): 2.2 min on 16 vCPUs (Intel Xeon)"}, {"method": "r²SCAN0", "program": "our DFT code", "values": {"formation energy": -1.146}, "minus_measured": {"formation energy": -0.195}, "volume_above_measured_percent": -0.7, "vCPU_hours": 1.6, "longest_run": "Our DFT code, r²SCAN0 single point (2 atoms, 1,372 k-points, spin-polarised): 2.4 min on 16 vCPUs (Intel Xeon)"}, {"method": "r²SCANh", "program": "our DFT code", "values": {"formation energy": -0.973}, "minus_measured": {"formation energy": -0.022}, "volume_above_measured_percent": -0.5, "vCPU_hours": 1.3, "longest_run": "Our DFT code, r²SCANh relaxation (2 atoms, 1,372 k-points, 4 steps): 2.2 min on 16 vCPUs (Intel Xeon)"}, {"method": "HSE06, corrected for spin–orbit coupling", "program": "our DFT code", "structure_from": "HSE06", "spin_orbit_shift_from": {"formation energy": "r²SCAN+SOC in our DFT code"}, "values": {"formation energy": -1.026}, "minus_measured": {"formation energy": -0.075}, "vCPU_hours": 0.013, "longest_run": "Our DFT code, r²SCAN+SOC single point with density of states (2 atoms, 4,394 k-points): 12 s on 4 vCPUs (AMD EPYC)"}], "the RPA": [{"method": "RPA", "program": "VASP 6.6.1", "structure_from": "r²SCAN", "uncertainty_of_the_calculation": {"formation energy": 0.03, "cohesive energy": 0.19}, "notes": ["The RPA's orbitals, r²SCAN's and not PBEsol's, were chosen here partly because they matched measured energies and volumes slightly better, in tests that may have included this crystal."], "values": {"formation energy": -0.84, "cohesive energy": 7.3}, "minus_measured": {"formation energy": 0.11, "cohesive energy": -0.19}}]}, "without_a_value": [{"methods": ["AFQMC on cohesion, on r²SCAN in our DFT code"], "why": "Our set-up doesn't run it: AFQMC isn't set up for Hf, for want of an atomic dataset with which its Hartree–Fock and RPA parts are known to be sound."}, {"methods": ["diffusion Monte Carlo on cohesion, on r²SCAN in our DFT code"], "why": "Our set-up doesn't run it: This tool has no energy for a free atom of Hf."}]}